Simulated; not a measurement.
{"formula": "ScCl3", "space_group": "R-3", "property": "formation and cohesive energy", "units": {"formation energy": "eV per atom", "cohesive energy": "eV per atom"}, "notes": ["A measured enthalpy of formation is usually for about 298 K, and from the elements in their standard states. It includes zero-point motion and the heat that the compound and its elements take up from 0 K, which a calculated formation energy leaves out.", "The measured volume is a single paper's, mostly at room temperature, and other papers' can differ from it by 1 or 2%.", "The starting structure is a measured one from the Crystallography Open Database, with 8 atoms in the primitive cell.", "A method without structure_from relaxed the crystal itself. Its time sums all of its runs on this crystal, with any search of magnetic orders. A method with structure_from starts from that ground state, whose runs its time leaves out, and so does one with relaxed_again_from, which then relaxes the crystal by its own method. Runs on elements and free atoms, which many crystals share, are mostly left out too. Machines differ, so like runs' times can differ severalfold. K-points are counted before symmetry."], "caution": "Some of these results are doubtful; see the notes after them.", "measured": [{"quantity": "enthalpy of formation", "value": -2.4, "conditions": "at 298 K, taken here to be of the form with space group R-3", "source": "quoted by Stevanović et al., Physical Review B, 2012"}, {"quantity": "cohesive energy", "value": 4.32, "conditions": "as an enthalpy, which we made from the first enthalpy of formation above and the elements' measured enthalpies of atomisation at 298 K", "source": "for the elements, McBride et al., NASA Glenn Coefficients for Calculating Thermodynamic Properties of Individual Species, 2002; Cox et al., CODATA Key Values for Thermodynamics, 1989", "remark": "Vibrations, and the free atoms' spin–orbit coupling, usually put such a value below the cohesive energy that is calculated without them, most of all with light or with heavy elements."}], "calculated": {"learned potentials": [{"method": "MACE-MPA-0 (a learned potential that was trained on PBE), at its own relaxed structure and not DFT's", "program": "UPET 0.3.1; MACE 0.3.16; ASE 3.30", "values": {"formation energy": -2.115}, "minus_measured": {"formation energy": 0.285}, "vCPU_hours": 0.2, "longest_run": "The learned potentials MACE-MPA-0, PET-MAD, PET-OMat and PET-OMATPES, relaxation in each (4 atoms): 31 s on 4 vCPUs (AMD EPYC)", "time_is_shared_with": ["PET-MAD", "PET-OMATPES", "PET-OMat"]}, {"method": "PET-MAD (a learned potential that was trained on r²SCAN), at its own relaxed structure and not DFT's", "program": "UPET 0.3.1; MACE 0.3.16; ASE 3.30", "values": {"formation energy": -2.454}, "minus_measured": {"formation energy": -0.054}, "vCPU_hours": 0.2, "longest_run": "The learned potentials MACE-MPA-0, PET-MAD, PET-OMat and PET-OMATPES, relaxation in each (4 atoms): 31 s on 4 vCPUs (AMD EPYC)", "time_is_shared_with": ["PET-OMATPES", "PET-OMat", "MACE-MPA-0"]}, {"method": "PET-OMat (a learned potential that was trained on PBE), at its own relaxed structure and not DFT's", "program": "UPET 0.3.1; MACE 0.3.16; ASE 3.30", "values": {"formation energy": -2.119}, "minus_measured": {"formation energy": 0.281}, "vCPU_hours": 0.2, "longest_run": "The learned potentials MACE-MPA-0, PET-MAD, PET-OMat and PET-OMATPES, relaxation in each (4 atoms): 31 s on 4 vCPUs (AMD EPYC)", "time_is_shared_with": ["PET-MAD", "PET-OMATPES", "MACE-MPA-0"]}, {"method": "PET-OMATPES (a learned potential that was trained on r²SCAN), at its own relaxed structure and not DFT's", "program": "UPET 0.3.1; MACE 0.3.16; ASE 3.30", "values": {"formation energy": -2.431}, "minus_measured": {"formation energy": -0.031}, "vCPU_hours": 0.2, "longest_run": "The learned potentials MACE-MPA-0, PET-MAD, PET-OMat and PET-OMATPES, relaxation in each (4 atoms): 31 s on 4 vCPUs (AMD EPYC)", "time_is_shared_with": ["PET-MAD", "PET-OMat", "MACE-MPA-0"]}], "the local density approximation": [{"method": "LDA", "program": "our DFT code", "notes": ["Its PAW files were made for PBE, and in tests two programs' LDA formation energies typically differed by 0.01 eV per atom, and by 0.02 in oxides."], "values": {"formation energy": -2.359}, "minus_measured": {"formation energy": 0.041}, "volume_above_measured_percent": -8.9, "vCPU_hours": 0.058, "longest_run": "Our DFT code, LDA relaxation (8 atoms, 4×4×4 k-mesh, 7 steps): 19 s on 4 vCPUs (Intel Xeon)"}], "GGAs": [{"method": "BLYP", "program": "our DFT code", "caution": "Some of these results are doubtful; see the notes after them.", "values": {"formation energy": -2.241}, "minus_measured": {"formation energy": 0.159}, "volume_above_measured_percent": 93.3, "vCPU_hours": 0.13, "longest_run": "Our DFT code, BLYP relaxation (8 atoms, 50 k-points, 29 steps): 56 s on 4 vCPUs (Intel Xeon)"}, {"method": "PBE", "program": "VASP 6.6.1", "values": {"formation energy": -2.171}, "minus_measured": {"formation energy": 0.229}, "volume_above_measured_percent": 18.6}, {"method": "PBE", "program": "our DFT code", "values": {"formation energy": -2.18}, "minus_measured": {"formation energy": 0.22}, "volume_above_measured_percent": 18.7, "vCPU_hours": 0.072, "longest_run": "Our DFT code, PBE relaxation (8 atoms, 50 k-points, 9 steps): 23 s on 4 vCPUs (Intel Xeon)"}, {"method": "PBEsol", "program": "our DFT code", "values": {"formation energy": -2.207}, "minus_measured": {"formation energy": 0.193}, "volume_above_measured_percent": 5.7, "vCPU_hours": 0.084, "longest_run": "Our DFT code, PBEsol relaxation (8 atoms, 50 k-points, 8 steps): 19 s on 4 vCPUs (Intel Xeon)"}, {"method": "PBEsol", "program": "VASP 6.6.1", "values": {"formation energy": -2.198}, "minus_measured": {"formation energy": 0.202}, "volume_above_measured_percent": 5.3}, {"method": "revPBE", "program": "our DFT code", "caution": "Some of these results are doubtful; see the notes after them.", "values": {"formation energy": -2.103}, "minus_measured": {"formation energy": 0.297}, "volume_above_measured_percent": 43.8, "vCPU_hours": 0.082, "longest_run": "Our DFT code, revPBE relaxation (8 atoms, 50 k-points, 12 steps): 26 s on 4 vCPUs (Intel Xeon)", "notes_on_the_results": {"notes": ["Its formation energy is from hcp Sc (space group P6_3/mmc, ferromagnetic in revPBE, unlike the real metal) and Cl₂ molecules."]}}, {"method": "RPBE", "program": "our DFT code", "notes": ["Its formation energy is from hcp Sc (space group P6_3/mmc, ferromagnetic in RPBE, unlike the real metal) and Cl₂ molecules."], "caution": "Some of these results are doubtful; see the notes after them.", "values": {"formation energy": -2.113}, "minus_measured": {"formation energy": 0.287}, "volume_above_measured_percent": 31.7, "vCPU_hours": 0.074, "longest_run": "Our DFT code, RPBE relaxation (8 atoms, 50 k-points, 10 steps): 20 s on 4 vCPUs (AMD EPYC)"}], "GGAs with dispersion forces": [{"method": "BEEF-vdW", "program": "VASP 6.6.1", "values": {"formation energy": -2.291}, "minus_measured": {"formation energy": 0.109}, "volume_above_measured_percent": 7.9, "notes_on_the_results": {"notes": ["Its formation energy is from hcp Sc (space group P6_3/mmc, ferromagnetic in BEEF-vdW, unlike the real metal) and Cl₂ molecules."]}}, {"method": "optB86b-vdW", "program": "VASP 6.6.1", "values": {"formation energy": -2.361}, "minus_measured": {"formation energy": 0.039}, "volume_above_measured_percent": -2.4}, {"method": "optB88-vdW", "program": "VASP 6.6.1", "values": {"formation energy": -2.41}, "minus_measured": {"formation energy": -0.01}, "volume_above_measured_percent": -2.0}, {"method": "PBE+D3", "program": "our DFT code", "values": {"formation energy": -2.266}, "minus_measured": {"formation energy": 0.134}, "volume_above_measured_percent": -1.3, "vCPU_hours": 0.069, "longest_run": "Our DFT code, PBE+D3 relaxation (8 atoms, 50 k-points, 7 steps): 19 s on 4 vCPUs (Intel Xeon)"}, {"method": "rev-vdW-DF2", "program": "VASP 6.6.1", "values": {"formation energy": -2.323}, "minus_measured": {"formation energy": 0.077}, "volume_above_measured_percent": -1.8}, {"method": "revPBE+D3", "program": "our DFT code", "values": {"formation energy": -2.259}, "minus_measured": {"formation energy": 0.141}, "volume_above_measured_percent": -3.6, "vCPU_hours": 0.07, "longest_run": "Our DFT code, revPBE+D3 relaxation (8 atoms, 50 k-points, 7 steps): 19 s on 4 vCPUs (Intel Xeon)"}, {"method": "rVV10", "program": "VASP 6.6.1", "values": {"formation energy": -2.344}, "minus_measured": {"formation energy": 0.056}, "volume_above_measured_percent": -1.9}, {"method": "vdW-DF-cx", "program": "VASP 6.6.1", "values": {"formation energy": -2.315}, "minus_measured": {"formation energy": 0.085}, "volume_above_measured_percent": 0.1}, {"method": "vdW-DF2", "program": "VASP 6.6.1", "values": {"formation energy": -2.425}, "minus_measured": {"formation energy": -0.025}, "volume_above_measured_percent": 4.9}, {"method": "vdW-DF3-opt2", "program": "VASP 6.6.1", "values": {"formation energy": -2.349}, "minus_measured": {"formation energy": 0.051}, "volume_above_measured_percent": -3.6}, {"method": "BEEF-vdW, with its ensemble's spread", "program": "VASP 6.6.1", "relaxed_again_from": "r²SCAN+rVV10", "uncertainty_of_the_calculation": {"formation energy": 0.19}, "values": {"formation energy": -2.291}, "minus_measured": {"formation energy": 0.109}}], "meta-GGAs": [{"method": "LAK", "program": "VASP 6.6.1", "notes": ["Its formation energy is from hcp Sc (space group P6_3/mmc, ferromagnetic in LAK, unlike the real metal) and Cl₂ molecules."], "values": {"formation energy": -2.517}, "minus_measured": {"formation energy": -0.117}, "volume_above_measured_percent": 0.3}, {"method": "MS2", "program": "VASP 6.6.1", "values": {"formation energy": -2.297}, "minus_measured": {"formation energy": 0.103}, "volume_above_measured_percent": 7.8, "notes_on_the_results": {"notes": ["Its formation energy is from hcp Sc (space group P6_3/mmc, ferromagnetic in MS2, unlike the real metal) and Cl₂ molecules."]}}, {"method": "revTPSS", "program": "VASP 6.6.1", "notes": ["In our tests this functional took one or more elements, which it isn't run on, to energies that seem too low by over 0.1 eV per atom. A compound could do the same."], "caution": "Some of these results are doubtful; see the notes after them.", "values": {"formation energy": -2.201}, "minus_measured": {"formation energy": 0.199}, "volume_above_measured_percent": 27.3}, {"method": "r²SCAN", "program": "our DFT code", "notes": ["Its formation energy is from hcp Sc (space group P6_3/mmc, ferromagnetic in r²SCAN, unlike the real metal; the moments lower it by about 40 meV per atom) and Cl₂ molecules."], "values": {"formation energy": -2.446, "cohesive energy": 4.43}, "minus_measured": {"formation energy": -0.046, "cohesive energy": 0.11}, "volume_above_measured_percent": 4.3, "vCPU_hours": 0.061, "longest_run": "Our DFT code, r²SCAN relaxation (8 atoms, 50 k-points, 6 steps): 14 s on 4 vCPUs (AMD EPYC)"}, {"method": "r²SCAN", "program": "VASP 6.6.1", "notes": ["Its formation energy is from hcp Sc (space group P6_3/mmc, ferromagnetic in r²SCAN, unlike the real metal; the moments lower it by about 40 meV per atom) and Cl₂ molecules."], "values": {"formation energy": -2.44, "cohesive energy": 4.4}, "minus_measured": {"formation energy": -0.04, "cohesive energy": 0.08}, "volume_above_measured_percent": 4.1}, {"method": "r²SCAN", "program": "ABINIT 10.8.3", "notes": ["Its formation energy is from hcp Sc (space group P6_3/mmc, ferromagnetic in r²SCAN, unlike the real metal; the moments lower it by about 40 meV per atom) and Cl₂ molecules."], "values": {"formation energy": -2.443}, "minus_measured": {"formation energy": -0.043}, "volume_above_measured_percent": 5.6}, {"method": "r²SCAN+D3", "program": "our DFT code", "notes": ["Its formation energy is from hcp Sc (space group P6_3/mmc, ferromagnetic in r²SCAN+D3, unlike the real metal; the moments lower it by about 40 meV per atom) and Cl₂ molecules."], "values": {"formation energy": -2.497}, "minus_measured": {"formation energy": -0.097}, "volume_above_measured_percent": -1.5, "vCPU_hours": 0.088, "longest_run": "Our DFT code, r²SCAN+D3 relaxation (8 atoms, 50 k-points, 7 steps): 13 s on 4 vCPUs (AMD EPYC)"}, {"method": "r²SCAN+D4", "program": "our DFT code", "notes": ["Its formation energy is from hcp Sc (space group P6_3/mmc, ferromagnetic in r²SCAN+D4, unlike the real metal; the moments lower it by about 40 meV per atom) and Cl₂ molecules."], "values": {"formation energy": -2.5}, "minus_measured": {"formation energy": -0.1}, "volume_above_measured_percent": -0.1, "vCPU_hours": 0.073, "longest_run": "Our DFT code, r²SCAN+D4 relaxation (8 atoms, 50 k-points, 6 steps): 19 s on 4 vCPUs (Intel Xeon)"}, {"method": "r²SCAN+rVV10", "program": "our DFT code", "notes": ["Its formation energy is from hcp Sc (space group P6_3/mmc, ferromagnetic in r²SCAN+rVV10, unlike the real metal; the moments lower it by about 40 meV per atom) and Cl₂ molecules."], "values": {"formation energy": -2.51, "cohesive energy": 4.55}, "minus_measured": {"formation energy": -0.11, "cohesive energy": 0.23}, "volume_above_measured_percent": -2.2, "vCPU_hours": 0.073, "longest_run": "Our DFT code, r²SCAN+rVV10 single point with band energies (8 atoms, 4×4×4 k-mesh, bands at 69 k-points): 12 s on 4 vCPUs (AMD EPYC)"}, {"method": "SCAN", "program": "VASP 6.6.1", "notes": ["Its formation energy is from hcp Sc (space group P6_3/mmc, ferromagnetic in SCAN, unlike the real metal) and Cl₂ molecules."], "values": {"formation energy": -2.465}, "minus_measured": {"formation energy": -0.065}, "volume_above_measured_percent": 1.8}], "hybrid functionals": [{"method": "B3LYP", "program": "our DFT code", "caution": "Some of these results are doubtful; see the notes after them.", "values": {"formation energy": -2.401}, "minus_measured": {"formation energy": -0.001}, "volume_above_measured_percent": 71.2, "vCPU_hours": 0.64, "longest_run": "Our DFT code, B3LYP relaxation (8 atoms, 16 k-points, 18 steps): 91 s on 16 vCPUs (Intel Xeon)", "notes_on_the_results": {"notes": ["Its formation energy is from hcp Sc (space group P6_3/mmc, ferromagnetic in the lowest state that our search found in B3LYP, unlike the real metal) and Cl₂ molecules."]}}, {"method": "HSE06", "program": "our DFT code", "notes": ["Its formation energy is from hcp Sc (space group P6_3/mmc, ferromagnetic in the lowest state that our search found in HSE06, unlike the real metal; the moments lower it by about 60 meV per atom) and Cl₂ molecules."], "values": {"formation energy": -2.335}, "minus_measured": {"formation energy": 0.065}, "volume_above_measured_percent": 16.9, "vCPU_hours": 0.3, "longest_run": "Our DFT code, HSE06 relaxation (8 atoms, 16 k-points, 10 steps): 26 s on 16 vCPUs (Intel Xeon)"}, {"method": "HSE06", "program": "VASP 6.6.1", "notes": ["Its formation energy is from hcp Sc (space group P6_3/mmc, ferromagnetic in the lowest state that our search found in HSE06, unlike the real metal; the moments lower it by about 60 meV per atom) and Cl₂ molecules."], "values": {"formation energy": -2.324}, "minus_measured": {"formation energy": 0.076}, "volume_above_measured_percent": 20.5}, {"method": "HSE06+D3", "program": "our DFT code", "values": {"formation energy": -2.419}, "minus_measured": {"formation energy": -0.019}, "volume_above_measured_percent": -3.9, "vCPU_hours": 0.22, "longest_run": "Our DFT code, HSE06 single point with band energies (8 atoms, 3×3×3 k-mesh, bands at 4 k-points): 16 s on 16 vCPUs (Intel Xeon)", "notes_on_the_results": {"notes": ["Its formation energy is from hcp Sc (space group P6_3/mmc, ferromagnetic in the lowest state that our search found in HSE06+D3, unlike the real metal; the moments lower it by about 60 meV per atom) and Cl₂ molecules."]}}, {"method": "HSEsol", "program": "our DFT code", "notes": ["Its formation energy is from hcp Sc (space group P6_3/mmc, ferromagnetic in the lowest state that our search found in HSEsol, unlike the real metal) and Cl₂ molecules."], "values": {"formation energy": -2.366}, "minus_measured": {"formation energy": 0.034}, "volume_above_measured_percent": 6.3, "vCPU_hours": 0.49, "longest_run": "Our DFT code, HSEsol relaxation (8 atoms, 16 k-points, 8 steps): 63 s on 16 vCPUs (Intel Xeon)"}, {"method": "PBE0", "program": "our DFT code", "notes": ["Its formation energy is from hcp Sc (space group P6_3/mmc, ferromagnetic in the lowest state that our search found in PBE0, unlike the real metal) and Cl₂ molecules."], "values": {"formation energy": -2.34}, "minus_measured": {"formation energy": 0.06}, "volume_above_measured_percent": 16.8, "vCPU_hours": 0.33, "longest_run": "Our DFT code, PBE0 relaxation (8 atoms, 16 k-points, 10 steps): 26 s on 16 vCPUs (AMD EPYC)"}, {"method": "r²SCAN0", "program": "our DFT code", "values": {"formation energy": -2.517}, "minus_measured": {"formation energy": -0.117}, "volume_above_measured_percent": 4.5, "vCPU_hours": 0.21, "longest_run": "Our DFT code, r²SCAN0 relaxation (8 atoms, 16 k-points, 6 steps): 21 s on 16 vCPUs (Intel Xeon)", "notes_on_the_results": {"notes": ["Its formation energy is from hcp Sc (space group P6_3/mmc, ferromagnetic in the lowest state that our search found in r²SCAN0, unlike the real metal) and Cl₂ molecules."]}}, {"method": "r²SCANh", "program": "our DFT code", "values": {"formation energy": -2.476}, "minus_measured": {"formation energy": -0.076}, "volume_above_measured_percent": 4.3, "vCPU_hours": 0.29, "longest_run": "Our DFT code, r²SCANh single point with band energies (8 atoms, 25 k-points, bands at 4 k-points): 35 s on 16 vCPUs (Intel Xeon)", "notes_on_the_results": {"notes": ["Its formation energy is from hcp Sc (space group P6_3/mmc, ferromagnetic in the lowest state that our search found in r²SCANh, unlike the real metal; the moments lower it by about 75 meV per atom) and Cl₂ molecules."]}}], "the RPA": [{"method": "RPA", "program": "VASP 6.6.1", "structure_from": "r²SCAN+rVV10", "uncertainty_of_the_calculation": {"formation energy": 0.03, "cohesive energy": 0.08}, "notes": ["The RPA's orbitals, r²SCAN's and not PBEsol's, were chosen here partly because they matched measured energies and volumes slightly better, in tests that may have included this crystal."], "values": {"formation energy": -2.39, "cohesive energy": 4.25}, "minus_measured": {"formation energy": 0.01, "cohesive energy": -0.07}}], "quantum Monte Carlo and coupled clusters": [{"method": "AFQMC", "program": "Our DFT code; VASP 6.6.1", "structure_from": "r²SCAN+rVV10", "uncertainty_of_the_calculation": {"cohesive energy": 0.11}, "notes": ["Our DFT code calculated the energy by auxiliary-field quantum Monte Carlo (AFQMC) for the structure that r²SCAN+rVV10 relaxed, in a supercell of 8 atoms at one k-point, with a basis made from PBEsol's orbitals. VASP carried it to the infinite crystal by the random-phase approximation (RPA) on Hartree–Fock orbitals."], "values": {"cohesive energy": 4.44}, "minus_measured": {"cohesive energy": 0.12}}, {"method": "diffusion Monte Carlo", "program": "QMCPACK 4.4.0; Quantum ESPRESSO 7.5", "structure_from": "r²SCAN+rVV10", "uncertainty_of_the_calculation": {"cohesive energy": 0.08}, "notes": ["Spin–orbit coupling, which is left out, lowers the free atoms by about 0.03 eV per atom, by measured or calculated levels, so the cohesive energy of ScCl₃ is too high by up to about that much, here and in a functional alike."], "values": {"cohesive energy": 4.37}, "minus_measured": {"cohesive energy": 0.05}, "notes_on_the_results": {"notes": ["In our tests, repeated runs of single compounds of Sc, Y and La differed by up to about 0.2 eV per atom, so the cohesive energy of ScCl₃ may be less sure than its error suggests."]}}]}, "without_a_value": [{"methods": ["AM05 in VASP"], "why": "It ran, and gave no value of this that we count. Its report says: Elemental Cl couldn't be calculated in AM05, so there is no formation energy."}, {"methods": ["r²SCAN-L in VASP"], "why": "Our set-up doesn't run it."}, {"methods": ["OFR2 in VASP"], "why": "Our set-up doesn't run it."}], "notes_on_the_results": {"notes_on_several_methods": [{"methods": ["BLYP", "revPBE", "revTPSS", "B3LYP"], "note": "Its relaxation moved far from the starting structure, so its bonding may differ from the real crystal's."}, {"methods": ["BLYP", "revPBE", "RPBE", "revTPSS", "B3LYP", "HSE06 in VASP 6.6.1"], "note": "Its layers, chains or molecules are all but unbound in this functional, so its volume probably depends on where the relaxation stopped."}]}}